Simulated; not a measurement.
{"formula": "HoMnO3", "space_group": "P6_3cm", "property": "magnetic order and moments", "units": {"spin moment of Mn": "μB"}, "notes": ["A real order can be non-collinear, or repeat over a longer distance than any of the few arrangements that are calculated.", "An ordered moment that is measured by neutrons includes the orbital part, and in an antiferromagnet is lowered by zero-point fluctuations of the spins, while a calculated one is the spin within a sphere.", "An atom's calculated moment is the spin within a sphere whose radius is about 0.4 of its shortest bond. That isn't what is measured: in an ionic crystal it leaves out part of the ion's spin, a tenth in one test. So no difference from a measured moment is worked out.", "A calculated order is given here only by its sort, so an antiferromagnetic one may have another pattern than the measured one.", "The measured volume is a single paper's, mostly at room temperature, and other papers' can differ from it by 1 or 2%.", "A ground state's spin moment of Mn is of the spin within an atomic sphere.", "The starting structure is a measured one from the Crystallography Open Database, with 30 atoms in the primitive cell.", "Our PAW files hold the 4f electrons of Ho in the core, as those of a trivalent ion, so its 4f moments and levels are left out unless a method treats that shell by name.", "The ground states with a U are in r²SCAN+U (U = 1.7 eV on Mn) and PBE+U (U = 3.9 eV on Mn).", "Each ground state has the lowest of a few collinear magnetic orders, which needn't be the real crystal's.", "A method without structure_from relaxed the crystal itself. Its time sums all of its runs on this crystal, with any search of magnetic orders. A method with structure_from starts from that ground state, whose runs its time leaves out, and so does one with relaxed_again_from, which then relaxes the crystal by its own method. Runs on elements and free atoms, which many crystals share, are mostly left out too. Machines differ, so like runs' times can differ severalfold. K-points are counted before symmetry."], "measured": [{"quantity": "magnetic order of Ho", "value": "antiferromagnetic", "conditions": "of the Ho moments, at low temperature", "source": "quoted by Meier et al., arXiv:1208.1316, 2012", "remark": "The calculation holds the 4f electrons of Ho in the core, and so leaves out their moments."}, {"quantity": "magnetic order of Mn", "value": "antiferromagnetic", "conditions": "with the Mn moments at 120° in each layer, by neutron diffraction, on a single crystal, at low temperature", "source": "Vajk et al., arXiv:cond-mat/0502006, 2005"}, {"quantity": "ordered moment of Mn", "value": 3.1, "conditions": "roughly, at 2 K, by neutron diffraction, on a powder", "source": "Chatterji et al., arXiv:1212.4342, 2012"}], "calculated": {"the local density approximation": [{"method": "LDA", "program": "our DFT code", "qualified_as": {"magnetic order of Ho": "undecided", "magnetic order of Mn": "undecided"}, "values": {"magnetic order of Ho": "antiferromagnetic", "magnetic order of Mn": "antiferromagnetic", "spin moment of Mn": 2.91}, "volume_above_measured_percent": -7.3, "vCPU_hours": 14, "longest_run": "Our DFT code, LDA single point with band energies (30 atoms, 192 k-points, bands at 208 k-points, spin-polarised): 7.3 min on 16 vCPUs (Intel Xeon)"}], "GGAs": [{"method": "AM05", "program": "VASP 6.6.1", "qualified_as": {"magnetic order of Ho": "undecided", "magnetic order of Mn": "undecided"}, "values": {"magnetic order of Ho": "antiferromagnetic", "magnetic order of Mn": "antiferromagnetic", "spin moment of Mn": 3.01}, "volume_above_measured_percent": -3.5}, {"method": "BLYP", "program": "our DFT code", "qualified_as": {"magnetic order of Ho": "undecided", "magnetic order of Mn": "undecided"}, "values": {"magnetic order of Ho": "antiferromagnetic", "magnetic order of Mn": "antiferromagnetic", "spin moment of Mn": 3.06}, "volume_above_measured_percent": 3.2, "vCPU_hours": 13, "longest_run": "Our DFT code, BLYP relaxation (60 atoms, 24 k-points, spin-polarised, 9 steps): 13 min on 16 vCPUs (Intel Xeon)"}, {"method": "PBE", "program": "our DFT code", "qualified_as": {"magnetic order of Ho": "undecided", "magnetic order of Mn": "undecided"}, "values": {"magnetic order of Ho": "antiferromagnetic", "magnetic order of Mn": "antiferromagnetic", "spin moment of Mn": 3.05}, "volume_above_measured_percent": 0.0, "vCPU_hours": 12, "longest_run": "Our DFT code, PBE relaxation (60 atoms, 24 k-points, spin-polarised, 10 steps): 7.0 min on 16 vCPUs (Intel Xeon)"}, {"method": "PBEsol", "program": "our DFT code", "qualified_as": {"magnetic order of Ho": "undecided", "magnetic order of Mn": "undecided"}, "values": {"magnetic order of Ho": "antiferromagnetic", "magnetic order of Mn": "antiferromagnetic", "spin moment of Mn": 2.99}, "volume_above_measured_percent": -4.0, "vCPU_hours": 15, "longest_run": "Our DFT code, PBEsol relaxation (60 atoms, 45 k-points, spin-polarised, 9 steps): 9.6 min on 16 vCPUs (Intel Xeon)"}, {"method": "revPBE", "program": "our DFT code", "qualified_as": {"magnetic order of Ho": "undecided", "magnetic order of Mn": "undecided"}, "values": {"magnetic order of Ho": "ferrimagnetic", "magnetic order of Mn": "ferrimagnetic", "spin moment of Mn": 3.1}, "volume_above_measured_percent": 2.3, "vCPU_hours": 13, "longest_run": "Our DFT code, revPBE relaxation (30 atoms, 75 k-points, spin-polarised, 6 steps): 10 min on 16 vCPUs (Intel Xeon)"}, {"method": "RPBE", "program": "our DFT code", "qualified_as": {"magnetic order of Ho": "undecided", "magnetic order of Mn": "undecided"}, "values": {"magnetic order of Ho": "ferrimagnetic", "magnetic order of Mn": "ferrimagnetic", "spin moment of Mn": 3.11}, "volume_above_measured_percent": 3.1, "vCPU_hours": 12, "longest_run": "Our DFT code, RPBE relaxation (60 atoms, 24 k-points, spin-polarised, 10 steps): 7.6 min on 16 vCPUs (Intel Xeon)"}], "GGAs with dispersion forces": [{"method": "BEEF-vdW", "program": "VASP 6.6.1", "qualified_as": {"magnetic order of Ho": "undecided", "magnetic order of Mn": "undecided"}, "values": {"magnetic order of Ho": "ferrimagnetic", "magnetic order of Mn": "ferrimagnetic", "spin moment of Mn": 3.14}, "volume_above_measured_percent": 1.9}, {"method": "optB86b-vdW", "program": "VASP 6.6.1", "qualified_as": {"magnetic order of Ho": "undecided", "magnetic order of Mn": "undecided"}, "values": {"magnetic order of Ho": "antiferromagnetic", "magnetic order of Mn": "antiferromagnetic", "spin moment of Mn": 3.04}, "volume_above_measured_percent": -2.0}, {"method": "optB88-vdW", "program": "VASP 6.6.1", "qualified_as": {"magnetic order of Ho": "undecided", "magnetic order of Mn": "undecided"}, "values": {"magnetic order of Ho": "ferrimagnetic", "magnetic order of Mn": "ferrimagnetic", "spin moment of Mn": 3.05}, "volume_above_measured_percent": -0.9}, {"method": "PBE+D3", "program": "our DFT code", "qualified_as": {"magnetic order of Ho": "undecided", "magnetic order of Mn": "undecided"}, "values": {"magnetic order of Ho": "antiferromagnetic", "magnetic order of Mn": "antiferromagnetic", "spin moment of Mn": 3.03}, "volume_above_measured_percent": -1.7, "vCPU_hours": 9.1, "longest_run": "Our DFT code, PBE+D3 relaxation (60 atoms, 24 k-points, spin-polarised, 9 steps): 6.6 min on 16 vCPUs (Intel Xeon)"}, {"method": "rev-vdW-DF2", "program": "VASP 6.6.1", "qualified_as": {"magnetic order of Ho": "undecided", "magnetic order of Mn": "undecided"}, "values": {"magnetic order of Ho": "antiferromagnetic", "magnetic order of Mn": "antiferromagnetic", "spin moment of Mn": 3.04}, "volume_above_measured_percent": -1.8}, {"method": "revPBE+D3", "program": "our DFT code", "qualified_as": {"magnetic order of Ho": "undecided", "magnetic order of Mn": "undecided"}, "values": {"magnetic order of Ho": "ferrimagnetic", "magnetic order of Mn": "ferrimagnetic", "spin moment of Mn": 3.06}, "volume_above_measured_percent": -1.2, "vCPU_hours": 9.8, "longest_run": "Our DFT code, revPBE+D3 relaxation (60 atoms, 24 k-points, spin-polarised, 9 steps): 6.5 min on 16 vCPUs (AMD EPYC)"}, {"method": "rVV10", "program": "VASP 6.6.1", "qualified_as": {"magnetic order of Ho": "undecided", "magnetic order of Mn": "undecided"}, "values": {"magnetic order of Ho": "antiferromagnetic", "magnetic order of Mn": "antiferromagnetic", "spin moment of Mn": 3.03}, "volume_above_measured_percent": 1.3}, {"method": "vdW-DF-cx", "program": "VASP 6.6.1", "qualified_as": {"magnetic order of Ho": "undecided", "magnetic order of Mn": "undecided"}, "values": {"magnetic order of Ho": "antiferromagnetic", "magnetic order of Mn": "antiferromagnetic", "spin moment of Mn": 3.03}, "volume_above_measured_percent": -3.0}, {"method": "vdW-DF2", "program": "VASP 6.6.1", "qualified_as": {"magnetic order of Ho": "undecided", "magnetic order of Mn": "undecided"}, "values": {"magnetic order of Ho": "antiferromagnetic", "magnetic order of Mn": "antiferromagnetic", "spin moment of Mn": 3.08}, "volume_above_measured_percent": 5.5}, {"method": "vdW-DF3-opt2", "program": "VASP 6.6.1", "qualified_as": {"magnetic order of Ho": "undecided", "magnetic order of Mn": "undecided"}, "values": {"magnetic order of Ho": "antiferromagnetic", "magnetic order of Mn": "antiferromagnetic", "spin moment of Mn": 3.02}, "volume_above_measured_percent": -2.3}], "meta-GGAs": [{"method": "LAK", "program": "VASP 6.6.1", "qualified_as": {"magnetic order of Ho": "undecided", "magnetic order of Mn": "undecided"}, "values": {"magnetic order of Ho": "ferrimagnetic", "magnetic order of Mn": "ferrimagnetic", "spin moment of Mn": 3.24}, "volume_above_measured_percent": 1.1}, {"method": "MS2", "program": "VASP 6.6.1", "qualified_as": {"magnetic order of Ho": "undecided", "magnetic order of Mn": "undecided"}, "values": {"magnetic order of Ho": "antiferromagnetic", "magnetic order of Mn": "antiferromagnetic", "spin moment of Mn": 3.08}, "volume_above_measured_percent": -2.9}, {"method": "revTPSS", "program": "VASP 6.6.1", "qualified_as": {"magnetic order of Ho": "undecided", "magnetic order of Mn": "undecided"}, "values": {"magnetic order of Ho": "ferrimagnetic", "magnetic order of Mn": "ferrimagnetic", "spin moment of Mn": 3.08}, "volume_above_measured_percent": -1.6}, {"method": "r²SCAN", "program": "our DFT code", "qualified_as": {"magnetic order of Ho": "undecided", "magnetic order of Mn": "undecided"}, "values": {"magnetic order of Ho": "ferrimagnetic", "magnetic order of Mn": "ferrimagnetic", "spin moment of Mn": 3.17}, "volume_above_measured_percent": -2.0, "vCPU_hours": 6.8, "longest_run": "Our DFT code, r²SCAN single point (60 atoms, 72 k-points, spin-polarised): 3.5 min on 16 vCPUs (AMD EPYC)"}, {"method": "r²SCAN", "program": "VASP 6.6.1", "qualified_as": {"magnetic order of Ho": "undecided", "magnetic order of Mn": "undecided"}, "values": {"magnetic order of Ho": "ferrimagnetic", "magnetic order of Mn": "ferrimagnetic", "spin moment of Mn": 3.17}, "volume_above_measured_percent": -1.8}, {"method": "r²SCAN+D3", "program": "our DFT code", "qualified_as": {"magnetic order of Ho": "undecided", "magnetic order of Mn": "undecided"}, "values": {"magnetic order of Ho": "ferrimagnetic", "magnetic order of Mn": "ferrimagnetic", "spin moment of Mn": 3.16}, "volume_above_measured_percent": -2.7, "vCPU_hours": 6.3, "longest_run": "Our DFT code, r²SCAN+D3 single point (60 atoms, 54 k-points, spin-polarised, light settings): 4.8 min on 16 vCPUs (Intel Xeon)"}, {"method": "r²SCAN+D4", "program": "our DFT code", "qualified_as": {"magnetic order of Ho": "undecided", "magnetic order of Mn": "undecided"}, "values": {"magnetic order of Ho": "ferrimagnetic", "magnetic order of Mn": "ferrimagnetic", "spin moment of Mn": 3.16}, "volume_above_measured_percent": -2.6, "vCPU_hours": 6.6, "longest_run": "Our DFT code, r²SCAN+D4 relaxation (30 atoms, 144 k-points, spin-polarised, 6 steps): 3.2 min on 16 vCPUs (Intel Xeon)"}, {"method": "r²SCAN+rVV10", "program": "our DFT code", "qualified_as": {"magnetic order of Ho": "undecided", "magnetic order of Mn": "undecided"}, "values": {"magnetic order of Ho": "ferrimagnetic", "magnetic order of Mn": "ferrimagnetic", "spin moment of Mn": 3.16}, "volume_above_measured_percent": -2.9, "vCPU_hours": 6.6, "longest_run": "Our DFT code, r²SCAN+rVV10 single point (60 atoms, 72 k-points, spin-polarised): 2.8 min on 16 vCPUs (Intel Xeon)"}, {"method": "SCAN", "program": "VASP 6.6.1", "qualified_as": {"magnetic order of Ho": "undecided", "magnetic order of Mn": "undecided"}, "values": {"magnetic order of Ho": "ferrimagnetic", "magnetic order of Mn": "ferrimagnetic", "spin moment of Mn": 3.13}, "volume_above_measured_percent": -2.8}], "functionals with a Hubbard U": [{"method": "PBE+U", "program": "our DFT code", "qualified_as": {"magnetic order of Ho": "undecided", "magnetic order of Mn": "undecided"}, "values": {"magnetic order of Ho": "ferromagnetic", "magnetic order of Mn": "ferromagnetic", "spin moment of Mn": 3.39}, "volume_above_measured_percent": 2.7, "vCPU_hours": 15, "longest_run": "Our DFT code, PBE+U relaxation (30 atoms, 144 k-points, spin-polarised, 5 steps): 8.4 min on 16 vCPUs (Intel Xeon)"}, {"method": "r²SCAN+U", "program": "our DFT code", "qualified_as": {"magnetic order of Ho": "undecided", "magnetic order of Mn": "undecided"}, "values": {"magnetic order of Ho": "ferrimagnetic", "magnetic order of Mn": "ferrimagnetic", "spin moment of Mn": 3.27}, "volume_above_measured_percent": -1.2, "vCPU_hours": 8.6, "longest_run": "Our DFT code, r²SCAN+U single point (30 atoms, 320 k-points, spin-polarised): 6.2 min on 16 vCPUs (Intel Xeon)"}], "hybrid functionals": [{"method": "B3LYP", "program": "our DFT code", "qualified_as": {"magnetic order of Ho": "undecided", "magnetic order of Mn": "undecided"}, "values": {"magnetic order of Ho": "ferrimagnetic", "magnetic order of Mn": "ferrimagnetic", "spin moment of Mn": 3.21}, "volume_above_measured_percent": 0.8, "vCPU_hours": 25, "longest_run": "Our DFT code, B3LYP relaxation (30 atoms, 18 k-points, spin-polarised, 6 steps): 22 min on 16 vCPUs (AMD EPYC)"}, {"method": "HSE06", "program": "our DFT code", "qualified_as": {"magnetic order of Ho": "undecided", "magnetic order of Mn": "undecided"}, "values": {"magnetic order of Ho": "ferrimagnetic", "magnetic order of Mn": "ferrimagnetic", "spin moment of Mn": 3.24}, "volume_above_measured_percent": -1.8, "vCPU_hours": 23, "longest_run": "Our DFT code, HSE06 single point (30 atoms, 18 k-points, spin-polarised): 19 min on 16 vCPUs (Intel Xeon)"}, {"method": "HSE06+D3", "program": "our DFT code", "qualified_as": {"magnetic order of Ho": "undecided", "magnetic order of Mn": "undecided"}, "values": {"magnetic order of Ho": "ferrimagnetic", "magnetic order of Mn": "ferrimagnetic", "spin moment of Mn": 3.22}, "volume_above_measured_percent": -3.8, "vCPU_hours": 26, "longest_run": "Our DFT code, HSE06+D3 relaxation (30 atoms, 32 k-points, spin-polarised, 5 steps): 11 min on 32 vCPUs (AMD EPYC)"}, {"method": "HSEsol", "program": "our DFT code", "qualified_as": {"magnetic order of Ho": "undecided", "magnetic order of Mn": "undecided"}, "values": {"magnetic order of Ho": "ferrimagnetic", "magnetic order of Mn": "ferrimagnetic", "spin moment of Mn": 3.2}, "volume_above_measured_percent": -4.4, "vCPU_hours": 28, "longest_run": "Our DFT code, HSEsol relaxation (30 atoms, 18 k-points, spin-polarised, 5 steps): 43 min on 16 vCPUs (Intel Xeon)"}, {"method": "PBE0", "program": "our DFT code", "qualified_as": {"magnetic order of Ho": "undecided", "magnetic order of Mn": "undecided"}, "values": {"magnetic order of Ho": "ferrimagnetic", "magnetic order of Mn": "ferrimagnetic", "spin moment of Mn": 3.23}, "volume_above_measured_percent": -1.8, "vCPU_hours": 24, "longest_run": "Our DFT code, PBE0 relaxation (30 atoms, 18 k-points, spin-polarised, 4 steps): 18 min on 16 vCPUs (Intel Xeon)"}, {"method": "r²SCAN0", "program": "our DFT code", "qualified_as": {"magnetic order of Ho": "undecided", "magnetic order of Mn": "undecided"}, "values": {"magnetic order of Ho": "ferrimagnetic", "magnetic order of Mn": "ferrimagnetic", "spin moment of Mn": 3.28}, "volume_above_measured_percent": -2.9, "vCPU_hours": 20, "longest_run": "Our DFT code, r²SCAN0 relaxation (30 atoms, 18 k-points, spin-polarised, 5 steps): 13 min on 16 vCPUs (AMD EPYC)"}, {"method": "r²SCANh", "program": "our DFT code", "qualified_as": {"magnetic order of Ho": "undecided", "magnetic order of Mn": "undecided"}, "values": {"magnetic order of Ho": "ferrimagnetic", "magnetic order of Mn": "ferrimagnetic", "spin moment of Mn": 3.22}, "volume_above_measured_percent": -2.4, "vCPU_hours": 17, "longest_run": "Our DFT code, r²SCANh relaxation (30 atoms, 18 k-points, spin-polarised, 5 steps): 9.3 min on 16 vCPUs (AMD EPYC)"}]}, "without_a_value": [{"methods": ["OFR2 in VASP"], "why": "Our set-up doesn't run it."}], "notes_on_the_results": {"notes": ["A ground state's magnetic order of Ho is among collinear orders.", "A ground state's magnetic order of Mn is among collinear orders.", "A hybrid's magnetic order of Ho is among a few collinear orders from r²SCAN's search.", "A hybrid's magnetic order of Mn is among a few collinear orders from r²SCAN's search."], "notes_on_several_methods": [{"methods": ["revPBE", "RPBE", "BEEF-vdW", "optB88-vdW", "revPBE+D3", "LAK", "revTPSS", "r²SCAN", "r²SCAN+D3", "r²SCAN+D4", "r²SCAN+rVV10", "SCAN", "r²SCAN+U", "B3LYP", "HSE06", "HSE06+D3", "HSEsol", "PBE0", "r²SCAN0", "r²SCANh"], "note": "Its ground state is ferrimagnetic by opposed spins, unequal in size or number, on sites that are all alike in the starting structure."}]}}